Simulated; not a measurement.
{"formula": "MnO", "space_group": "Fm-3m", "property": "permittivity and refractive index", "units": {}, "notes": ["A static permittivity can change greatly with temperature where a phonon is soft.", "An index that is measured with visible or near-infrared light lies above its long-wavelength limit, and the more so the nearer the light is to the gap.", "Where a quantity has two measured values, the differences are from the first that is of the same thing as the calculation.", "The starting structure is a measured one from the Crystallography Open Database, with 2 atoms in the primitive cell.", "The ground states with a U are in r²SCAN+U (U = 1.7 eV on Mn) and PBE+U (U = 3.9 eV on Mn).", "Each ground state has the lowest of a few collinear magnetic orders, which needn't be the real crystal's.", "A method without structure_from relaxed the crystal itself. Its time sums all of its runs on this crystal, with any search of magnetic orders. A method with structure_from starts from that ground state, whose runs its time leaves out, and so does one with relaxed_again_from, which then relaxes the crystal by its own method. Runs on elements and free atoms, which many crystals share, are mostly left out too. Machines differ, so like runs' times can differ severalfold. K-points are counted before symmetry."], "caution": "Some of these results are doubtful; see the notes after them.", "measured": [{"quantity": "static permittivity", "value": 20.75, "conditions": "against 18.05 to 18.92 at radio frequencies, at room temperature, from infrared reflectivity, on a single crystal", "source": "Rudolf et al., arXiv:0707.0820, 2007"}, {"quantity": "static permittivity", "value": 18, "conditions": "at room temperature", "source": "quoted by Hoang, arXiv:1412.4688, 2014"}, {"quantity": "electronic permittivity", "value": 4.87, "conditions": "at room temperature, by infrared reflectivity, on a single crystal", "source": "Kant et al., 2010"}, {"quantity": "refractive index", "value": 2.17, "conditions": "for visible light", "source": "quoted by Fleischer et al., U.S. Geological Survey Bulletin 1627, 1984"}], "calculated": {"the local density approximation": [{"method": "LDA", "program": "our DFT code", "structure_from": "LDA", "calculation": "the dielectric response", "magnetic_order_of_its_ground_state": "antiferromagnetic", "qualified_as": {"refractive index": "of the electrons alone, at long wavelengths; not at the measured wavelength"}, "caution": "Some of these results are doubtful; see the notes after them.", "values": {"electronic permittivity": 11.7, "refractive index": 3.42}, "details": {"electronic permittivity": "a mean over directions, with 11.9 along a and 11.4 along c of the calculated R-3m cell", "refractive index": "a mean over directions, with 3.45 along a and 3.38 along c of the calculated R-3m cell"}, "minus_measured": {"electronic permittivity": 6.8}, "vCPU_hours": 0.4, "longest_run": "Our DFT code, LDA DFPT Γ-point phonons, permittivity and Born charges with their ground state (4 atoms, 1,323 k-points, 1,936-point k-mesh for the field's response in a reduced basis, spin-polarised): 91 s on 16 vCPUs (Intel Xeon)", "notes_on_the_results": {"notes": ["Its relaxed structure has space group R-3m.", "In LDA, whose gaps are usually too narrow, the least direct gap is only 0.68 eV, so the index and the figures that follow from it may be too large.", "The static permittivity is too unsure to count as a result.", "A vibration at Γ is imaginary, at 174i cm⁻¹, so in LDA the crystal would distort, unless zero-point motion or heat holds it."]}}], "GGAs": [{"method": "BLYP", "program": "our DFT code", "structure_from": "BLYP", "calculation": "the dielectric response", "magnetic_order_of_its_ground_state": "antiferromagnetic", "qualified_as": {"refractive index": "of the electrons alone, at long wavelengths; not at the measured wavelength"}, "caution": "Some of these results are doubtful; see the notes after them.", "values": {"static permittivity": 68.3, "electronic permittivity": 7.98, "refractive index": 2.82}, "minus_measured": {"static permittivity": 47.5, "electronic permittivity": 3.11}, "vCPU_hours": 0.11, "longest_run": "Our DFT code, BLYP DFPT Γ-point phonons, permittivity and Born charges with their ground state (4 atoms, 500 k-points, 600-point k-mesh for the field's response in a reduced basis, spin-polarised): 25 s on 16 vCPUs (AMD EPYC)", "notes_on_the_results": {"notes": ["In BLYP, whose gaps are usually too narrow, the least direct gap is only 1.37 eV, so the index and the figures that follow from it may be too large."]}}, {"method": "PBE", "program": "our DFT code", "structure_from": "PBE", "calculation": "the dielectric response", "magnetic_order_of_its_ground_state": "antiferromagnetic", "qualified_as": {"refractive index": "of the electrons alone, at long wavelengths; not at the measured wavelength"}, "caution": "Some of these results are doubtful; see the notes after them.", "values": {"static permittivity": 149, "electronic permittivity": 8.15, "refractive index": 2.86}, "details": {"static permittivity": "a mean over directions, with 213 along a and 22.4 along c of the calculated R-3m cell", "electronic permittivity": "a mean over directions, with 8.17 along a and 8.11 along c of the calculated R-3m cell", "refractive index": "a mean over directions, with 2.86 along a and 2.85 along c of the calculated R-3m cell"}, "minus_measured": {"static permittivity": 128, "electronic permittivity": 3.28}, "vCPU_hours": 0.51, "longest_run": "Our DFT code, PBE DFPT Γ-point phonons, permittivity and Born charges with their ground state (4 atoms, 500 k-points, 600-point k-mesh for the field's response in a reduced basis, spin-polarised): 1.9 min on 16 vCPUs (Intel Xeon)", "notes_on_the_results": {"notes": ["Its relaxed structure has space group R-3m.", "In PBE, whose gaps are usually too narrow, the least direct gap is only 1.41 eV, so the index and the figures that follow from it may be too large."]}}, {"method": "PBEsol", "program": "our DFT code", "structure_from": "PBEsol", "calculation": "the dielectric response", "magnetic_order_of_its_ground_state": "antiferromagnetic", "qualified_as": {"refractive index": "of the electrons alone, at long wavelengths; not at the measured wavelength"}, "caution": "Some of these results are doubtful; see the notes after them.", "values": {"electronic permittivity": 9.12, "refractive index": 3.02}, "details": {"electronic permittivity": "a mean over directions, with 9.17 along a and 9.02 along c of the calculated R-3m cell", "refractive index": "a mean over directions, with 3.03 along a and 3 along c of the calculated R-3m cell"}, "minus_measured": {"electronic permittivity": 4.25}, "vCPU_hours": 0.12, "longest_run": "Our DFT code, PBEsol DFPT Γ-point phonons, permittivity and Born charges with their ground state (4 atoms, 500 k-points, 600-point k-mesh for the field's response in a reduced basis, spin-polarised): 28 s on 16 vCPUs (Intel Xeon)", "notes_on_the_results": {"notes": ["Its relaxed structure has space group R-3m.", "In PBEsol, whose gaps are usually too narrow, the least direct gap is only 1.14 eV, so the index and the figures that follow from it may be too large.", "The static permittivity is too unsure to count as a result. A polar vibration, at 18 cm⁻¹, is too near zero to tell whether the crystal would distort, since for such a vibration a real frequency under 42 cm⁻¹ can't be told from an imaginary one."]}}, {"method": "revPBE", "program": "our DFT code", "structure_from": "revPBE", "calculation": "the dielectric response", "magnetic_order_of_its_ground_state": "antiferromagnetic", "qualified_as": {"refractive index": "of the electrons alone, at long wavelengths; not at the measured wavelength"}, "values": {"static permittivity": 53.9, "electronic permittivity": 7.63, "refractive index": 2.76}, "minus_measured": {"static permittivity": 33.1, "electronic permittivity": 2.76}, "vCPU_hours": 0.32, "longest_run": "Our DFT code, revPBE DFPT Γ-point phonons, permittivity and Born charges with their ground state (4 atoms, 338 k-points, 2,704-point k-mesh for the field's response in a reduced basis, spin-polarised): 73 s on 16 vCPUs (AMD EPYC)"}, {"method": "RPBE", "program": "our DFT code", "structure_from": "RPBE", "calculation": "the dielectric response", "magnetic_order_of_its_ground_state": "antiferromagnetic", "qualified_as": {"refractive index": "of the electrons alone, at long wavelengths; not at the measured wavelength"}, "caution": "Some of these results are doubtful; see the notes after them.", "values": {"static permittivity": 54.0, "electronic permittivity": 7.5, "refractive index": 2.74}, "minus_measured": {"static permittivity": 33.2, "electronic permittivity": 2.63}, "vCPU_hours": 0.15, "longest_run": "Our DFT code, RPBE DFPT Γ-point phonons, permittivity and Born charges with their ground state (4 atoms, 500 k-points, 600-point k-mesh for the field's response in a reduced basis, spin-polarised): 34 s on 16 vCPUs (Intel Xeon)", "notes_on_the_results": {"notes": ["In RPBE, whose gaps are usually too narrow, the least direct gap is only 1.50 eV, so the index and the figures that follow from it may be too large."]}}], "GGAs with dispersion forces": [{"method": "PBE+D3", "program": "our DFT code", "structure_from": "PBE+D3", "calculation": "the dielectric response", "magnetic_order_of_its_ground_state": "antiferromagnetic", "qualified_as": {"refractive index": "of the electrons alone, at long wavelengths; not at the measured wavelength"}, "caution": "Some of these results are doubtful; see the notes after them.", "values": {"static permittivity": 61.3, "electronic permittivity": 8.02, "refractive index": 2.83}, "minus_measured": {"static permittivity": 40.5, "electronic permittivity": 3.15}, "vCPU_hours": 0.12, "longest_run": "Our DFT code, PBE+D3 DFPT Γ-point phonons, permittivity and Born charges with their ground state (4 atoms, 500 k-points, 600-point k-mesh for the field's response in a reduced basis, spin-polarised): 27 s on 16 vCPUs (AMD EPYC)", "notes_on_the_results": {"notes": ["In PBE+D3, whose gaps are usually too narrow, the least direct gap is only 1.46 eV, so the index and the figures that follow from it may be too large."]}}, {"method": "revPBE+D3", "program": "our DFT code", "structure_from": "revPBE+D3", "calculation": "the dielectric response", "magnetic_order_of_its_ground_state": "antiferromagnetic", "qualified_as": {"refractive index": "of the electrons alone, at long wavelengths; not at the measured wavelength"}, "caution": "Some of these results are doubtful; see the notes after them.", "values": {"static permittivity": 50.0, "electronic permittivity": 7.71, "refractive index": 2.78}, "minus_measured": {"static permittivity": 29.2, "electronic permittivity": 2.84}, "vCPU_hours": 0.24, "longest_run": "Our DFT code, revPBE+D3 DFPT Γ-point phonons, permittivity and Born charges with their ground state (4 atoms, 432 k-points, 576-point k-mesh for the field's response in a reduced basis, spin-polarised): 3.6 min on 4 vCPUs (Intel Xeon)"}], "meta-GGAs": [{"method": "r²SCAN+D4, with HSE06's ε∞", "program": "our DFT code", "structure_from": "r²SCAN+D4", "calculation": "the dielectric response", "magnetic_order_of_its_ground_state": "antiferromagnetic", "values": {"static permittivity": 24.7}, "minus_measured": {"static permittivity": 3.9}, "vCPU_hours": 1.2, "longest_run": "Our DFT code, HSE06 DFPT permittivity and Born charges with their ground state (4 atoms, 108 k-points, 144-point k-mesh for the field's response in a reduced basis, 48-point k-mesh for the exact exchange in that response, spin-polarised): 2.5 min on 16 vCPUs (Intel Xeon)", "time_is_shared_with": ["HSE06"]}, {"method": "r²SCAN+rVV10, with HSE06's ε∞", "program": "our DFT code", "structure_from": "r²SCAN+rVV10", "calculation": "the dielectric response", "magnetic_order_of_its_ground_state": "antiferromagnetic", "values": {"static permittivity": 23.8}, "minus_measured": {"static permittivity": 3.1}, "vCPU_hours": 1.8, "longest_run": "Our DFT code, HSE06 DFPT permittivity and Born charges with their ground state (4 atoms, 108 k-points, 144-point k-mesh for the field's response in a reduced basis, 48-point k-mesh for the exact exchange in that response, spin-polarised): 5.3 min on 16 vCPUs (Intel Xeon)", "time_is_shared_with": ["HSE06"]}, {"method": "r²SCAN, with HSE06's ε∞", "program": "our DFT code", "structure_from": "r²SCAN", "calculation": "the dielectric response", "magnetic_order_of_its_ground_state": "antiferromagnetic", "values": {"static permittivity": 25.0}, "minus_measured": {"static permittivity": 4.2}, "vCPU_hours": 3.1, "longest_run": "Our DFT code, HSE06 DFPT permittivity and Born charges with their ground state (4 atoms, 108 k-points, 144-point k-mesh for the field's response in a reduced basis, 48-point k-mesh for the exact exchange in that response, spin-polarised): 10 min on 16 vCPUs (Intel Xeon)", "time_is_shared_with": ["HSE06"]}], "functionals with a Hubbard U": [{"method": "PBE+U", "program": "our DFT code", "structure_from": "PBE+U", "calculation": "the dielectric response", "magnetic_order_of_its_ground_state": "antiferromagnetic", "qualified_as": {"refractive index": "of the electrons alone, at long wavelengths; not at the measured wavelength"}, "values": {"static permittivity": 24.2, "electronic permittivity": 5.11, "refractive index": 2.26}, "minus_measured": {"static permittivity": 3.4, "electronic permittivity": 0.24}, "vCPU_hours": 0.52, "longest_run": "Our DFT code, PBE+U DFPT Γ-point phonons, permittivity and Born charges with their ground state (4 atoms, 338 k-points, 2,704-point k-mesh for the field's response in a reduced basis, spin-polarised): 2.0 min on 16 vCPUs (Intel Xeon)"}, {"method": "PBEsol+U", "program": "our DFT code", "relaxed_again_from": "r²SCAN+U", "calculation": "the dielectric response", "magnetic_order_of_its_ground_state": "antiferromagnetic", "qualified_as": {"static permittivity": "on the crystal relaxed again in that, with a U of 3.9 eV on Mn", "electronic permittivity": "on the crystal relaxed again in that, with a U of 3.9 eV on Mn", "refractive index": "of the electrons alone, at long wavelengths, on the crystal relaxed again in that, with a U of 3.9 eV on Mn; not at the measured wavelength"}, "values": {"static permittivity": 22.0, "electronic permittivity": 5.21, "refractive index": 2.28}, "minus_measured": {"static permittivity": 1.2, "electronic permittivity": 0.34}, "vCPU_hours": 0.15, "longest_run": "Our DFT code, PBEsol+U DFPT Γ-point phonons, permittivity and Born charges with their ground state (4 atoms, 432 k-points, 576-point k-mesh for the field's response in a reduced basis, spin-polarised): 2.0 min on 4 vCPUs (AMD EPYC)"}, {"method": "PBEsol+U", "program": "VASP 6.6.1", "relaxed_again_from": "r²SCAN+U", "calculation": "the dielectric response", "magnetic_order_of_its_ground_state": "antiferromagnetic", "qualified_as": {"static permittivity": "on the crystal relaxed again in that", "electronic permittivity": "on the crystal relaxed again in that", "refractive index": "of the electrons alone, at long wavelengths, on the crystal relaxed again in that; not at the measured wavelength"}, "notes": ["VASP calculated the response to a field by perturbation theory, and the vibrations at Γ from displacements in PBEsol+U, for the crystal as our DFT code relaxed it, in its magnetic order and averaged over that order's domains."], "values": {"static permittivity": 20.8, "electronic permittivity": 5.27, "refractive index": 2.3}, "minus_measured": {"static permittivity": 0.1, "electronic permittivity": 0.4}}, {"method": "r²SCAN+U, with HSE06's ε∞", "program": "our DFT code", "structure_from": "r²SCAN+U", "calculation": "the dielectric response", "magnetic_order_of_its_ground_state": "antiferromagnetic", "values": {"static permittivity": 20.7}, "minus_measured": {"static permittivity": -0.1}, "vCPU_hours": 0.95, "longest_run": "Our DFT code, HSE06 DFPT permittivity and Born charges with their ground state (4 atoms, 108 k-points, 144-point k-mesh for the field's response in a reduced basis, 1,176-point k-mesh for the sum of the electric susceptibility, 48-point k-mesh for the exact exchange in that response, spin-polarised): 2.5 min on 16 vCPUs (Intel Xeon)", "time_is_shared_with": ["HSE06"]}, {"method": "r²SCAN+U, with HSE06's ε∞", "program": "VASP 6.6.1", "structure_from": "r²SCAN+U", "calculation": "the dielectric response", "magnetic_order_of_its_ground_state": "antiferromagnetic", "qualified_as": {"static permittivity": "with our DFT code's ε∞"}, "notes": ["The repeat took the electronic permittivity from our DFT code, so it doesn't test that."], "values": {"static permittivity": 20.5}, "minus_measured": {"static permittivity": -0.2}}], "hybrid functionals": [{"method": "B3LYP", "program": "our DFT code", "structure_from": "B3LYP", "calculation": "the dielectric response", "magnetic_order_of_its_ground_state": "antiferromagnetic", "qualified_as": {"refractive index": "of the electrons alone, at long wavelengths; not at the measured wavelength"}, "values": {"static permittivity": 27.0, "electronic permittivity": 4.72, "refractive index": 2.17}, "minus_measured": {"static permittivity": 6.2, "electronic permittivity": -0.15}, "vCPU_hours": 4.7, "longest_run": "Our DFT code, B3LYP DFPT Γ-point phonons with their ground state (4 atoms, 432 k-points, spin-polarised): 17 min on 16 vCPUs (Intel Xeon)"}, {"method": "HSE06", "program": "our DFT code", "structure_from": "r²SCAN+U", "calculation": "the dielectric response", "magnetic_order_of_its_ground_state": "antiferromagnetic", "qualified_as": {"electronic permittivity": "on the structure from r²SCAN+U", "refractive index": "on the structure from r²SCAN+U, of the electrons alone, at long wavelengths; not at the measured wavelength"}, "values": {"electronic permittivity": 4.6, "refractive index": 2.15}, "minus_measured": {"electronic permittivity": -0.27}, "vCPU_hours": 0.79, "longest_run": "Our DFT code, HSE06 DFPT permittivity and Born charges with their ground state (4 atoms, 108 k-points, 144-point k-mesh for the field's response in a reduced basis, 1,176-point k-mesh for the sum of the electric susceptibility, 48-point k-mesh for the exact exchange in that response, spin-polarised): 2.5 min on 16 vCPUs (Intel Xeon)", "time_is_shared_with": ["r²SCAN+U, with HSE06's ε∞"]}, {"method": "HSE06", "program": "our DFT code", "structure_from": "HSE06", "calculation": "the dielectric response", "magnetic_order_of_its_ground_state": "antiferromagnetic", "qualified_as": {"refractive index": "of the electrons alone, at long wavelengths; not at the measured wavelength"}, "values": {"static permittivity": 22.1, "electronic permittivity": 4.61, "refractive index": 2.15}, "minus_measured": {"static permittivity": 1.4, "electronic permittivity": -0.26}, "vCPU_hours": 1.7, "longest_run": "Our DFT code, HSE06 DFPT Γ-point phonons with their ground state (4 atoms, 432 k-points, spin-polarised): 4.3 min on 16 vCPUs (AMD EPYC)"}, {"method": "HSE06", "program": "our DFT code", "structure_from": "r²SCAN", "calculation": "the dielectric response", "magnetic_order_of_its_ground_state": "antiferromagnetic", "qualified_as": {"electronic permittivity": "on the structure from r²SCAN", "refractive index": "on the structure from r²SCAN, of the electrons alone, at long wavelengths; not at the measured wavelength"}, "values": {"electronic permittivity": 4.63, "refractive index": 2.15}, "minus_measured": {"electronic permittivity": -0.24}, "vCPU_hours": 3.0, "longest_run": "Our DFT code, HSE06 DFPT permittivity and Born charges with their ground state (4 atoms, 108 k-points, 144-point k-mesh for the field's response in a reduced basis, 48-point k-mesh for the exact exchange in that response, spin-polarised): 10 min on 16 vCPUs (Intel Xeon)", "time_is_shared_with": ["r²SCAN, with HSE06's ε∞"]}, {"method": "HSE06", "program": "our DFT code", "structure_from": "r²SCAN+rVV10", "calculation": "the dielectric response", "magnetic_order_of_its_ground_state": "antiferromagnetic", "qualified_as": {"electronic permittivity": "on the structure from r²SCAN+rVV10", "refractive index": "on the structure from r²SCAN+rVV10, of the electrons alone, at long wavelengths; not at the measured wavelength"}, "values": {"electronic permittivity": 4.64, "refractive index": 2.15}, "minus_measured": {"electronic permittivity": -0.23}, "vCPU_hours": 1.5, "longest_run": "Our DFT code, HSE06 DFPT permittivity and Born charges with their ground state (4 atoms, 108 k-points, 144-point k-mesh for the field's response in a reduced basis, 48-point k-mesh for the exact exchange in that response, spin-polarised): 5.3 min on 16 vCPUs (Intel Xeon)", "time_is_shared_with": ["r²SCAN+rVV10, with HSE06's ε∞"]}, {"method": "HSE06", "program": "our DFT code", "structure_from": "r²SCAN+D4", "calculation": "the dielectric response", "magnetic_order_of_its_ground_state": "antiferromagnetic", "qualified_as": {"electronic permittivity": "on the structure from r²SCAN+D4", "refractive index": "on the structure from r²SCAN+D4, of the electrons alone, at long wavelengths; not at the measured wavelength"}, "values": {"electronic permittivity": 4.64, "refractive index": 2.15}, "minus_measured": {"electronic permittivity": -0.23}, "vCPU_hours": 0.82, "longest_run": "Our DFT code, HSE06 DFPT permittivity and Born charges with their ground state (4 atoms, 108 k-points, 144-point k-mesh for the field's response in a reduced basis, 48-point k-mesh for the exact exchange in that response, spin-polarised): 2.5 min on 16 vCPUs (Intel Xeon)", "time_is_shared_with": ["r²SCAN+D4, with HSE06's ε∞"]}, {"method": "HSEsol", "program": "our DFT code", "structure_from": "HSEsol", "calculation": "the dielectric response", "magnetic_order_of_its_ground_state": "antiferromagnetic", "qualified_as": {"refractive index": "of the electrons alone, at long wavelengths; not at the measured wavelength"}, "values": {"static permittivity": 21.2, "electronic permittivity": 4.72, "refractive index": 2.17}, "minus_measured": {"static permittivity": 0.4, "electronic permittivity": -0.15}, "vCPU_hours": 2.7, "longest_run": "Our DFT code, HSEsol DFPT permittivity and Born charges with their ground state (4 atoms, 108 k-points, 144-point k-mesh for the field's response in a reduced basis, 48-point k-mesh for the exact exchange in that response, spin-polarised): 5.7 min on 16 vCPUs (Intel Xeon)"}, {"method": "PBE0", "program": "our DFT code", "structure_from": "PBE0", "calculation": "the dielectric response", "magnetic_order_of_its_ground_state": "antiferromagnetic", "qualified_as": {"refractive index": "of the electrons alone, at long wavelengths; not at the measured wavelength"}, "values": {"static permittivity": 22.2, "electronic permittivity": 4.56, "refractive index": 2.13}, "minus_measured": {"static permittivity": 1.4, "electronic permittivity": -0.31}, "vCPU_hours": 2.1, "longest_run": "Our DFT code, PBE0 DFPT Γ-point phonons with their ground state (4 atoms, 432 k-points, spin-polarised): 6.9 min on 16 vCPUs (AMD EPYC)"}, {"method": "r²SCAN+U with independent particles and HSE06's gap", "program": "our DFT code", "structure_from": "r²SCAN+U", "calculation": "an absorption spectrum", "magnetic_order_of_its_ground_state": "antiferromagnetic", "values": {"electronic permittivity": 4.34}, "minus_measured": {"electronic permittivity": -0.53}, "vCPU_hours": 0.52, "longest_run": "Our DFT code, r²SCAN+U single point with independent-particle optics (4 atoms, 864 k-points, 22 empty bands, spin-polarised): 3.8 min on 4 vCPUs (Intel Xeon)", "time_is_shared_with": ["r²SCAN+U with independent particles and HSE06's gap, at 589 nm", "r²SCAN+U with independent particles and HSE06's gap, at long wavelengths"]}, {"method": "r²SCAN+U with independent particles and HSE06's gap, at 589 nm", "program": "our DFT code", "structure_from": "r²SCAN+U", "calculation": "an absorption spectrum", "magnetic_order_of_its_ground_state": "antiferromagnetic", "values": {"refractive index": 2.14}, "minus_measured": {"refractive index": -0.03}, "vCPU_hours": 0.52, "longest_run": "Our DFT code, r²SCAN+U single point with independent-particle optics (4 atoms, 864 k-points, 22 empty bands, spin-polarised): 3.8 min on 4 vCPUs (Intel Xeon)", "time_is_shared_with": ["r²SCAN+U with independent particles and HSE06's gap", "r²SCAN+U with independent particles and HSE06's gap, at long wavelengths"]}, {"method": "r²SCAN+U with independent particles and HSE06's gap, at long wavelengths", "program": "our DFT code", "structure_from": "r²SCAN+U", "calculation": "an absorption spectrum", "magnetic_order_of_its_ground_state": "antiferromagnetic", "qualified_as": {"refractive index": "not at the measured wavelength"}, "values": {"refractive index": 2.08}, "vCPU_hours": 0.52, "longest_run": "Our DFT code, r²SCAN+U single point with independent-particle optics (4 atoms, 864 k-points, 22 empty bands, spin-polarised): 3.8 min on 4 vCPUs (Intel Xeon)", "time_is_shared_with": ["r²SCAN+U with independent particles and HSE06's gap", "r²SCAN+U with independent particles and HSE06's gap, at 589 nm"]}]}, "without_a_value": [{"methods": ["the dielectric response, on r²SCANh in our DFT code"], "why": "It ran, and gave no value of this that we count. Its report says: A magnet's response isn't set up here in r²SCANh."}, {"methods": ["the dielectric response, on r²SCAN0 in our DFT code"], "why": "It ran, and gave no value of this that we count. Its report says: A magnet's response isn't set up here in r²SCAN0."}], "notes_on_the_results": {"notes_on_several_methods": [{"methods": ["PBE+D3", "revPBE+D3", "r²SCAN+D3, with HSE06's ε∞", "HSE06 in our DFT code, on the structure from r²SCAN+D3", "HSE06+D3"], "note": "D3's coefficients change steeply with this crystal's size, which may have given it a false cell, energy, modulus or magnetic order."}]}}